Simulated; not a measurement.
{"formula": "Ti2InC", "space_group": "P6_3/mmc", "property": "thermal expansion", "units": {"mean linear thermal expansion": "10⁻⁶/K"}, "notes": ["The starting structure is a calculated one from the Materials Project, with 8 atoms in the primitive cell.", "A method without structure_from relaxed the crystal itself. Its time sums all of its runs on this crystal, with any search of magnetic orders. A method with structure_from starts from that ground state, whose runs its time leaves out, and so does one with relaxed_again_from, which then relaxes the crystal by its own method. Runs on elements and free atoms, which many crystals share, are mostly left out too. Machines differ, so like runs' times can differ severalfold. K-points are counted before symmetry."], "notes_on_several_methods": [{"methods": "all", "note": "This first-order formula was chosen here over the full quasi-harmonic one because it matched measured expansions better, and this crystal may have been among those compared."}], "measured": [{"quantity": "mean linear thermal expansion", "value": 9.5, "conditions": "from 300 to 1,273 K, on a dense polycrystal", "source": "Barsoum et al., Journal of Alloys and Compounds, 2002"}], "calculated": {"learned potentials": [{"method": "PET-MAD, quasi-harmonic to first order, on a structure that the potential relaxed and DFT didn't", "program": "the learned potential PET-MAD", "relaxed_again_from": "r²SCAN", "calculation": "quasi-harmonic phonons in a learned potential", "qualified_as": {"mean linear thermal expansion": "a mean over directions"}, "notes": ["The axes are those of its cell in P6_3/mmc, with a = 3.14 and c = 14.08 Å. The values along them are very unsure: the length of our pulls alone can part two equivalent directions by 10 × 10⁻⁶/K, as it did when hcp Zr was treated as orthorhombic. It leaves out electrons, spins, defects, melting and other changes of phase, and any anharmonicity beyond the modes' shift with strain."], "values": {"mean linear thermal expansion": 5.55}, "minus_measured": {"mean linear thermal expansion": -3.95}, "vCPU_hours": 0.15, "longest_run": "The learned potential PET-MAD, relaxation, and quasi-harmonic phonons in supercells (8-atom unit cell): 2.0 min on 4 vCPUs (AMD EPYC)"}, {"method": "PET-OMAD, quasi-harmonic to first order, on a structure that the potential relaxed and DFT didn't", "program": "the learned potential PET-OMAD", "relaxed_again_from": "r²SCAN", "calculation": "quasi-harmonic phonons in a learned potential", "qualified_as": {"mean linear thermal expansion": "a mean over directions"}, "values": {"mean linear thermal expansion": 9.13}, "minus_measured": {"mean linear thermal expansion": -0.37}, "vCPU_hours": 0.14, "longest_run": "The learned potential PET-OMAD, relaxation, and quasi-harmonic phonons in supercells (8-atom unit cell): 1.9 min on 4 vCPUs (AMD EPYC)", "notes_on_the_results": {"notes": ["The axes are those of its cell in P6_3/mmc, with a = 3.11 and c = 14.03 Å. The values along them are very unsure: the length of our pulls alone can part two equivalent directions by 10 × 10⁻⁶/K, as it did when hcp Zr was treated as orthorhombic."]}}, {"method": "PET-OMat, quasi-harmonic to first order, on a structure that the potential relaxed and DFT didn't", "program": "the learned potential PET-OMat", "relaxed_again_from": "r²SCAN", "calculation": "quasi-harmonic phonons in a learned potential", "qualified_as": {"mean linear thermal expansion": "a mean over directions"}, "notes": ["The axes are those of its cell in P6_3/mmc, with a = 3.15 and c = 14.20 Å. The values along them are very unsure: the length of our pulls alone can part two equivalent directions by 10 × 10⁻⁶/K, as it did when hcp Zr was treated as orthorhombic. It leaves out electrons, spins, defects, melting and other changes of phase, and any anharmonicity beyond the modes' shift with strain."], "values": {"mean linear thermal expansion": 10.5}, "minus_measured": {"mean linear thermal expansion": 1.0}, "vCPU_hours": 0.15, "longest_run": "The learned potential PET-OMat, relaxation, and quasi-harmonic phonons in supercells (8-atom unit cell): 2.1 min on 4 vCPUs (AMD EPYC)"}], "GGAs": [{"method": "PBEsol, quasi-harmonic to first order, on the crystal relaxed again in that", "program": "The DFT code; the learned potential PET-OMAD; the learned potential PET-MAD; the learned potential PET-OMat", "relaxed_again_from": "r²SCAN", "calculation": "quasi-harmonic phonons", "qualified_as": {"mean linear thermal expansion": "a mean over directions"}, "notes": ["Learned potentials only chose its wavevectors and screened its stability."], "values": {"mean linear thermal expansion": 8.57}, "minus_measured": {"mean linear thermal expansion": -0.93}, "vCPU_hours": 3.1, "longest_run": "PBEsol single point (16 atoms, 132 k-points): 54 s on 4 vCPUs (Intel Xeon)"}], "meta-GGAs": [{"method": "r²SCAN, quasi-harmonic to first order", "program": "The DFT code; the learned potential PET-OMAD; the learned potential PET-MAD; the learned potential PET-OMat", "structure_from": "r²SCAN", "calculation": "quasi-harmonic phonons", "qualified_as": {"mean linear thermal expansion": "a mean over directions"}, "notes": ["Learned potentials only chose its wavevectors and screened its stability."], "values": {"mean linear thermal expansion": 8.63}, "minus_measured": {"mean linear thermal expansion": -0.87}, "vCPU_hours": 5.3, "longest_run": "r²SCAN single point (32 atoms, 72 k-points): 2.7 min on 16 vCPUs (Intel Xeon)"}]}}